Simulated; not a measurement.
{"formula": "ScIr", "space_group": "Pm-3m", "property": "cell", "units": {"volume": "Å³ per atom", "a": "Å"}, "notes": ["The measured volume is a single paper's, mostly at room temperature, and other papers' can differ from it by 1 or 2%.", "A calculated cell leaves out zero-point and thermal expansion, unless its method names them.", "The starting structure is a measured one from the Crystallography Open Database, with 2 atoms in the primitive cell.", "Each ground state has the lowest of a few collinear magnetic orders, which needn't be the real crystal's.", "A method without structure_from relaxed the crystal itself. Its time sums all of its runs on this crystal, with any search of magnetic orders. A method with structure_from starts from that ground state, whose runs its time leaves out, and so does one with relaxed_again_from, which then relaxes the crystal by its own method. Runs on elements and free atoms, which many crystals share, are mostly left out too. Machines differ, so like runs' times can differ severalfold. K-points are counted before symmetry."], "measured": [{"quantity": "volume", "value": 16.48, "conditions": "at an unlisted temperature", "source": "Transactions of the Metallurgical Society of AIME 224, 1082, 1962; COD 1537629"}, {"quantity": "a", "value": 3.206, "conditions": "at an unlisted temperature", "source": "Transactions of the Metallurgical Society of AIME 224, 1082, 1962; COD 1537629"}], "calculated": {"learned potentials": [{"method": "MACE-MPA-0 (a learned potential that was trained on PBE), at its own relaxed structure and not DFT's", "program": "UPET 0.3.1; MACE 0.3.16; ASE 3.30", "calculation": "a look by learned potentials", "values": {"volume": 16.78}, "minus_measured": {"volume": 0.3}, "vCPU_hours": 0.14, "longest_run": "The learned potentials MACE-MPA-0, PET-MAD, PET-OMat and PET-OMATPES, relaxation in each (2 atoms): 26 s on 4 vCPUs (AMD EPYC)", "time_is_shared_with": ["PET-MAD", "PET-OMATPES", "PET-OMat"]}, {"method": "PET-MAD (a learned potential that was trained on r²SCAN), at its own relaxed structure and not DFT's", "program": "UPET 0.3.1; MACE 0.3.16; ASE 3.30", "calculation": "a look by learned potentials", "values": {"volume": 16.59}, "minus_measured": {"volume": 0.11}, "vCPU_hours": 0.14, "longest_run": "The learned potentials MACE-MPA-0, PET-MAD, PET-OMat and PET-OMATPES, relaxation in each (2 atoms): 26 s on 4 vCPUs (AMD EPYC)", "time_is_shared_with": ["PET-OMATPES", "PET-OMat", "MACE-MPA-0"]}, {"method": "PET-OMat (a learned potential that was trained on PBE), at its own relaxed structure and not DFT's", "program": "UPET 0.3.1; MACE 0.3.16; ASE 3.30", "calculation": "a look by learned potentials", "values": {"volume": 16.84}, "minus_measured": {"volume": 0.36}, "vCPU_hours": 0.14, "longest_run": "The learned potentials MACE-MPA-0, PET-MAD, PET-OMat and PET-OMATPES, relaxation in each (2 atoms): 26 s on 4 vCPUs (AMD EPYC)", "time_is_shared_with": ["PET-MAD", "PET-OMATPES", "MACE-MPA-0"]}, {"method": "PET-OMATPES (a learned potential that was trained on r²SCAN), at its own relaxed structure and not DFT's", "program": "UPET 0.3.1; MACE 0.3.16; ASE 3.30", "calculation": "a look by learned potentials", "values": {"volume": 16.66}, "minus_measured": {"volume": 0.18}, "vCPU_hours": 0.14, "longest_run": "The learned potentials MACE-MPA-0, PET-MAD, PET-OMat and PET-OMATPES, relaxation in each (2 atoms): 26 s on 4 vCPUs (AMD EPYC)", "time_is_shared_with": ["PET-MAD", "PET-OMat", "MACE-MPA-0"]}], "the local density approximation": [{"method": "LDA", "program": "our DFT code", "values": {"volume": 15.81, "a": 3.162}, "minus_measured": {"volume": -0.67, "a": -0.044}, "volume_above_measured_percent": -4.1, "magnetic_order": "none", "vCPU_hours": 0.033, "longest_run": "Our DFT code, LDA relaxation (2 atoms, 6,912 k-points, 4 steps): 8 s on 4 vCPUs (AMD EPYC)"}], "GGAs": [{"method": "AM05", "program": "VASP 6.6.1", "values": {"volume": 16.16, "a": 3.185}, "minus_measured": {"volume": -0.32, "a": -0.021}, "volume_above_measured_percent": -1.9, "magnetic_order": "none"}, {"method": "BLYP", "program": "our DFT code", "values": {"volume": 17.52, "a": 3.272}, "minus_measured": {"volume": 1.04, "a": 0.066}, "volume_above_measured_percent": 6.3, "magnetic_order": "none", "vCPU_hours": 0.037, "longest_run": "Our DFT code, BLYP relaxation (2 atoms, 6,912 k-points, 4 steps): 9 s on 4 vCPUs (Intel Xeon)"}, {"method": "PBE", "program": "VASP 6.6.1", "values": {"volume": 16.82, "a": 3.228}, "minus_measured": {"volume": 0.34, "a": 0.022}, "volume_above_measured_percent": 2.1, "magnetic_order": "none"}, {"method": "PBE", "program": "our DFT code", "values": {"volume": 16.83, "a": 3.229}, "minus_measured": {"volume": 0.35, "a": 0.023}, "volume_above_measured_percent": 2.1, "magnetic_order": "none", "vCPU_hours": 0.031, "longest_run": "Our DFT code, PBE relaxation (2 atoms, 2,916 k-points, 5 steps): 6 s on 4 vCPUs (Intel Xeon)"}, {"method": "PBEsol", "program": "our DFT code", "values": {"volume": 16.22, "a": 3.189}, "minus_measured": {"volume": -0.26, "a": -0.017}, "volume_above_measured_percent": -1.6, "magnetic_order": "none", "vCPU_hours": 0.04, "longest_run": "Our DFT code, PBEsol relaxation (2 atoms, 6,912 k-points, 4 steps): 10 s on 4 vCPUs (AMD EPYC)"}, {"method": "PBEsol", "program": "VASP 6.6.1", "values": {"volume": 16.21, "a": 3.189}, "minus_measured": {"volume": -0.27, "a": -0.017}, "volume_above_measured_percent": -1.6, "magnetic_order": "none"}, {"method": "revPBE", "program": "our DFT code", "values": {"volume": 17.09, "a": 3.245}, "minus_measured": {"volume": 0.61, "a": 0.039}, "volume_above_measured_percent": 3.7, "magnetic_order": "none", "vCPU_hours": 0.036, "longest_run": "Our DFT code, revPBE relaxation (2 atoms, 2,916 k-points, 5 steps): 8 s on 4 vCPUs (AMD EPYC)"}, {"method": "RPBE", "program": "our DFT code", "values": {"volume": 17.19, "a": 3.252}, "minus_measured": {"volume": 0.71, "a": 0.046}, "volume_above_measured_percent": 4.4, "magnetic_order": "none", "vCPU_hours": 0.034, "longest_run": "Our DFT code, RPBE relaxation (2 atoms, 2,916 k-points, 5 steps): 9 s on 4 vCPUs (AMD EPYC)"}], "GGAs with dispersion forces": [{"method": "BEEF-vdW", "program": "VASP 6.6.1", "values": {"volume": 16.92, "a": 3.235}, "minus_measured": {"volume": 0.44, "a": 0.029}, "volume_above_measured_percent": 2.7, "magnetic_order": "none"}, {"method": "optB86b-vdW", "program": "VASP 6.6.1", "values": {"volume": 16.47, "a": 3.205}, "minus_measured": {"volume": -0.01, "a": -0.001}, "volume_above_measured_percent": -0.1, "magnetic_order": "none"}, {"method": "optB88-vdW", "program": "VASP 6.6.1", "values": {"volume": 16.73, "a": 3.222}, "minus_measured": {"volume": 0.25, "a": 0.016}, "volume_above_measured_percent": 1.5, "magnetic_order": "none"}, {"method": "PBE+D3", "program": "our DFT code", "values": {"volume": 16.25, "a": 3.191}, "minus_measured": {"volume": -0.23, "a": -0.015}, "volume_above_measured_percent": -1.4, "magnetic_order": "none", "vCPU_hours": 0.034, "longest_run": "Our DFT code, PBE+D3 relaxation (2 atoms, 2,916 k-points, 5 steps): 6 s on 4 vCPUs (Intel Xeon)"}, {"method": "rev-vdW-DF2", "program": "VASP 6.6.1", "values": {"volume": 16.5, "a": 3.208}, "minus_measured": {"volume": 0.02, "a": 0.002}, "volume_above_measured_percent": 0.2, "magnetic_order": "none"}, {"method": "revPBE+D3", "program": "our DFT code", "values": {"volume": 15.99, "a": 3.174}, "minus_measured": {"volume": -0.49, "a": -0.032}, "volume_above_measured_percent": -2.9, "magnetic_order": "none", "vCPU_hours": 0.034, "longest_run": "Our DFT code, revPBE+D3 relaxation (2 atoms, 6,912 k-points, 4 steps): 8 s on 4 vCPUs (AMD EPYC)"}, {"method": "rVV10", "program": "VASP 6.6.1", "values": {"volume": 17.16, "a": 3.25}, "minus_measured": {"volume": 0.68, "a": 0.044}, "volume_above_measured_percent": 4.1, "magnetic_order": "none"}, {"method": "vdW-DF-cx", "program": "VASP 6.6.1", "values": {"volume": 16.28, "a": 3.193}, "minus_measured": {"volume": -0.2, "a": -0.013}, "volume_above_measured_percent": -1.2, "magnetic_order": "none"}, {"method": "vdW-DF2", "program": "VASP 6.6.1", "values": {"volume": 17.97, "a": 3.3}, "minus_measured": {"volume": 1.49, "a": 0.094}, "volume_above_measured_percent": 9.1, "magnetic_order": "none"}, {"method": "vdW-DF3-opt2", "program": "VASP 6.6.1", "values": {"volume": 16.44, "a": 3.204}, "minus_measured": {"volume": -0.04, "a": -0.002}, "volume_above_measured_percent": -0.2, "magnetic_order": "none"}], "meta-GGAs": [{"method": "LAK", "program": "VASP 6.6.1", "values": {"volume": 17.05, "a": 3.243}, "minus_measured": {"volume": 0.57, "a": 0.037}, "volume_above_measured_percent": 3.5, "magnetic_order": "none"}, {"method": "MS2", "program": "VASP 6.6.1", "values": {"volume": 16.4, "a": 3.201}, "minus_measured": {"volume": -0.08, "a": -0.005}, "volume_above_measured_percent": -0.4, "magnetic_order": "none"}, {"method": "revTPSS", "program": "VASP 6.6.1", "values": {"volume": 16.32, "a": 3.196}, "minus_measured": {"volume": -0.16, "a": -0.01}, "volume_above_measured_percent": -1.0, "magnetic_order": "none"}, {"method": "r²SCAN", "program": "our DFT code", "values": {"volume": 16.57, "a": 3.212}, "minus_measured": {"volume": 0.09, "a": 0.006}, "volume_above_measured_percent": 0.6, "magnetic_order": "none", "vCPU_hours": 0.051, "longest_run": "Our DFT code, r²SCAN relaxation (2 atoms, 6,912 k-points, 2 steps): 13 s on 4 vCPUs (AMD EPYC)"}, {"method": "r²SCAN", "program": "VASP 6.6.1", "values": {"volume": 16.56, "a": 3.211}, "minus_measured": {"volume": 0.08, "a": 0.005}, "volume_above_measured_percent": 0.5, "magnetic_order": "none"}, {"method": "r²SCAN", "program": "ABINIT 10.8.3", "values": {"volume": 16.6, "a": 3.214}, "minus_measured": {"volume": 0.12, "a": 0.008}, "volume_above_measured_percent": 0.7, "magnetic_order": "none"}, {"method": "r²SCAN+D3", "program": "our DFT code", "values": {"volume": 16.32, "a": 3.196}, "minus_measured": {"volume": -0.16, "a": -0.01}, "volume_above_measured_percent": -1.0, "magnetic_order": "none", "vCPU_hours": 0.054, "longest_run": "Our DFT code, r²SCAN+D3 relaxation (2 atoms, 2,916 k-points, 5 steps): 11 s on 4 vCPUs (Intel Xeon)"}, {"method": "r²SCAN+D4", "program": "our DFT code", "values": {"volume": 16.39, "a": 3.201}, "minus_measured": {"volume": -0.09, "a": -0.005}, "volume_above_measured_percent": -0.5, "magnetic_order": "none", "vCPU_hours": 0.052, "longest_run": "Our DFT code, r²SCAN+D4 relaxation (2 atoms, 2,916 k-points, 5 steps): 11 s on 4 vCPUs (AMD EPYC)"}, {"method": "r²SCAN+rVV10", "program": "our DFT code", "values": {"volume": 16.41, "a": 3.202}, "minus_measured": {"volume": -0.07, "a": -0.004}, "volume_above_measured_percent": -0.4, "magnetic_order": "none", "vCPU_hours": 0.073, "longest_run": "Our DFT code, r²SCAN+rVV10 relaxation (2 atoms, 2,916 k-points, 5 steps): 16 s on 4 vCPUs (AMD EPYC)"}, {"method": "SCAN", "program": "VASP 6.6.1", "values": {"volume": 16.32, "a": 3.196}, "minus_measured": {"volume": -0.16, "a": -0.01}, "volume_above_measured_percent": -0.9, "magnetic_order": "none"}], "hybrid functionals": [{"method": "B3LYP", "program": "our DFT code", "values": {"volume": 17.03, "a": 3.241}, "minus_measured": {"volume": 0.55, "a": 0.035}, "volume_above_measured_percent": 3.3, "magnetic_order": "none", "vCPU_hours": 1.5, "longest_run": "Our DFT code, B3LYP relaxation (2 atoms, 1,372 k-points, 5 steps): 3.6 min on 16 vCPUs (Intel Xeon)"}, {"method": "HSE06", "program": "our DFT code", "values": {"volume": 16.46, "a": 3.205}, "minus_measured": {"volume": -0.02, "a": -0.001}, "volume_above_measured_percent": -0.1, "magnetic_order": "none", "vCPU_hours": 1.6, "longest_run": "Our DFT code, HSE06 relaxation (2 atoms, 1,372 k-points, 4 steps): 3.2 min on 16 vCPUs (AMD EPYC)"}, {"method": "HSE06+D3", "program": "our DFT code", "values": {"volume": 15.73, "a": 3.157}, "minus_measured": {"volume": -0.75, "a": -0.049}, "volume_above_measured_percent": -4.5, "magnetic_order": "none", "vCPU_hours": 1.1, "longest_run": "Our DFT code, HSE06+D3 relaxation (2 atoms, 1,372 k-points, 5 steps): 2.1 min on 16 vCPUs (Intel Xeon)"}, {"method": "HSEsol", "program": "our DFT code", "values": {"volume": 16.08, "a": 3.18}, "minus_measured": {"volume": -0.4, "a": -0.026}, "volume_above_measured_percent": -2.4, "magnetic_order": "none", "vCPU_hours": 1.1, "longest_run": "Our DFT code, HSEsol relaxation (2 atoms, 1,372 k-points, 5 steps): 1.9 min on 16 vCPUs (AMD EPYC)"}, {"method": "PBE0", "program": "our DFT code", "values": {"volume": 16.46, "a": 3.205}, "minus_measured": {"volume": -0.02, "a": -0.001}, "volume_above_measured_percent": -0.1, "magnetic_order": "none", "vCPU_hours": 1.4, "longest_run": "Our DFT code, PBE0 single point (2 atoms, 1,372 k-points, spin-polarised): 1.8 min on 16 vCPUs (Intel Xeon)"}, {"method": "r²SCAN0", "program": "our DFT code", "values": {"volume": 16.35, "a": 3.198}, "minus_measured": {"volume": -0.13, "a": -0.008}, "volume_above_measured_percent": -0.8, "magnetic_order": "none", "vCPU_hours": 1.4, "longest_run": "Our DFT code, r²SCAN0 relaxation (2 atoms, 1,372 k-points, 5 steps): 1.9 min on 16 vCPUs (AMD EPYC)"}, {"method": "r²SCANh", "program": "our DFT code", "values": {"volume": 16.47, "a": 3.206}, "minus_measured": {"volume": -0.01, "a": 0.0}, "volume_above_measured_percent": 0.0, "magnetic_order": "none", "vCPU_hours": 1.8, "longest_run": "Our DFT code, r²SCANh single point (2 atoms, 1,372 k-points, spin-polarised): 3.0 min on 16 vCPUs (Intel Xeon)"}]}, "without_a_value": [{"methods": ["r²SCAN-L in VASP"], "why": "Our set-up doesn't run it."}, {"methods": ["OFR2 in VASP"], "why": "Our set-up doesn't run it."}]}